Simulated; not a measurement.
{"formula": "La", "space_group": "P6_3/mmc", "property": "heat capacity and entropy", "units": {"heat capacity": "J/(K·mol of atoms)", "standard entropy": "J/(K·mol of atoms)"}, "notes": ["A measured heat capacity is at constant pressure, and so tends to lie above one at constant volume. It also includes any share of the spins and of the conduction electrons.", "A measured entropy includes any share of the spins and of the conduction electrons, and what expansion adds, which a value at a fixed volume leaves out.", "The starting structure is a measured one from the Crystallography Open Database, with 4 atoms in the primitive cell.", "A method without structure_from relaxed the crystal itself. Its time sums all of its runs on this crystal, with any search of magnetic orders. A method with structure_from starts from that ground state, whose runs its time leaves out, and so does one with relaxed_again_from, which then relaxes the crystal by its own method. Runs on elements and free atoms, which many crystals share, are mostly left out too. Machines differ, so like runs' times can differ severalfold. K-points are counted before symmetry."], "measured": [{"quantity": "heat capacity", "value": 27.1, "conditions": "at 298 K", "source": "quoted by the CRC Handbook of Chemistry and Physics, 2000"}, {"quantity": "standard entropy", "value": 56.9, "conditions": "at 298 K", "source": "quoted by the CRC Handbook of Chemistry and Physics, 2000"}], "calculated": {"learned potentials": [{"method": "PET-OMat, quasi-harmonic to first order, at constant pressure, on a structure that the potential relaxed and DFT didn't, at 300 K", "program": "the learned potential PET-OMat", "relaxed_again_from": "r²SCAN", "calculation": "quasi-harmonic phonons in a learned potential", "values": {"heat capacity": 25.2}, "minus_measured": {"heat capacity": -1.9}, "vCPU_hours": 0.053, "longest_run": "The learned potential PET-OMat, relaxation, and quasi-harmonic phonons in supercells (4-atom unit cell): 36 s on 4 vCPUs (AMD EPYC)"}]}, "without_a_value": [{"methods": ["quasi-harmonic phonons (functional: r2SCAN), on r²SCAN"], "why": "It ran, and gave no value of this that we count. Its report says: The expansion isn't settled, since near the volume that zero-point motion gives the crystal there is an imaginary mode of 22i cm⁻¹ at q = (1/3, 1/3, 1/6)."}, {"methods": ["quasi-harmonic phonons (functional: PBEsol), on r²SCAN"], "why": "It ran, and gave no value of this that we count. Its report says: The expansion isn't settled, since its modes vary too much over the zone: a set of wavevectors and a finer one give mean linear coefficients of 3.6 and 5.2 × 10⁻⁶/K."}, {"methods": ["quasi-harmonic phonons in a learned potential (potential: PET-MAD), on r²SCAN"], "why": "It ran, and gave no value of this that we count. Its report says: Thermal expansion, quasi-harmonic to first order, in the learned potential PET-MAD, which learned r²SCAN: not settled, since on a structure that the potential relaxed and DFT didn't, the crystal's phonons, averaged over its pulls and pushes, have an imaginary mode of 43i cm⁻¹ at q = (0.48, 0.02, 0.06). It may be unstable, or turn so under a slight strain, but a potential can also invent such a mode."}, {"methods": ["quasi-harmonic phonons in a learned potential (potential: PET-OMAD), on r²SCAN"]}]}